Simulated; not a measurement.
{"formula": "AgGaTe2", "space_group": "I-42d", "property": "permittivity and refractive index", "units": {}, "notes": ["An index that is measured with visible or near-infrared light lies above its long-wavelength limit, and the more so the nearer the light is to the gap.", "The starting structure is a measured one from the Crystallography Open Database, with 8 atoms in the primitive cell.", "A method without structure_from relaxed the crystal itself. Its time sums all of its runs on this crystal, with any search of magnetic orders. A method with structure_from starts from that ground state, whose runs its time leaves out, and so does one with relaxed_again_from, which then relaxes the crystal by its own method. Runs on elements and free atoms, which many crystals share, are mostly left out too. Machines differ, so like runs' times can differ severalfold. K-points are counted before symmetry."], "measured": [{"quantity": "refractive index", "value": 3, "conditions": "the average index at wavelengths beyond several microns, on undoped crystals", "source": "Ohmer et al., Journal of Applied Physics, 1999"}, {"quantity": "birefringence", "value": 0.017, "conditions": "for light of 15 μm, on undoped crystals", "source": "Ohmer et al., Journal of Applied Physics, 1999"}], "calculated": {"meta-GGAs": [{"method": "r²SCAN with spin–orbit coupling, by independent particles and with the shift to HSE06's gap, at long wavelengths", "program": "dft", "structure_from": "r²SCAN+rVV10", "calculation": "an absorption spectrum with spin–orbit coupling", "qualified_as": {"refractive index": "a mean over directions", "birefringence": "in size"}, "values": {"refractive index": 3.05, "birefringence": 9e-05}, "minus_measured": {"refractive index": 0.05, "birefringence": -0.01691}, "vCPU_hours": 15, "longest_run": "r²SCAN+SOC single point with independent-particle optics (8 atoms, 245 k-points, 6,615-point k-mesh for the optics, 86 empty bands): 25 min on 32 vCPUs (Intel Xeon)"}, {"method": "r²SCAN+rVV10 with independent particles and r²SCAN+rVV10's gap, at long wavelengths", "program": "dft", "structure_from": "r²SCAN+rVV10", "calculation": "an absorption spectrum", "qualified_as": {"refractive index": "a mean over directions", "birefringence": "in size"}, "values": {"refractive index": 3.22, "birefringence": 0.00562}, "minus_measured": {"refractive index": 0.22, "birefringence": -0.01138}, "vCPU_hours": 0.18, "longest_run": "r²SCAN+rVV10 single point with independent-particle optics (8 atoms, 147 k-points, 43 empty bands): 2.1 min on 4 vCPUs (AMD EPYC)"}], "hybrid functionals": [{"method": "r²SCAN+rVV10 with independent particles and HSE06's gap, at long wavelengths", "program": "dft", "structure_from": "r²SCAN+rVV10", "calculation": "an absorption spectrum", "qualified_as": {"refractive index": "a mean over directions", "birefringence": "in size"}, "values": {"refractive index": 3.04, "birefringence": 0.00355}, "minus_measured": {"refractive index": 0.04, "birefringence": -0.01345}, "vCPU_hours": 0.48, "longest_run": "r²SCAN+rVV10 single point with independent-particle optics (8 atoms, 147 k-points, 43 empty bands): 2.0 min on 4 vCPUs (AMD EPYC)"}], "GW and the Bethe–Salpeter equation": [{"method": "r²SCAN+rVV10 with independent particles and G₀W₀'s gap, at long wavelengths", "program": "dft", "structure_from": "r²SCAN+rVV10", "calculation": "an absorption spectrum", "qualified_as": {"refractive index": "a mean over directions", "birefringence": "in size"}, "notes": ["A shift to G₀W₀'s gap, with no excitons to draw the absorption back down, tends to make the index and its dispersion too low, most where the gap is wide."], "values": {"refractive index": 2.98, "birefringence": 0.00544}, "minus_measured": {"refractive index": -0.02, "birefringence": -0.01156}, "vCPU_hours": 4.8, "longest_run": "G₀W₀@r²SCAN quasiparticle energies with their ground state (8 atoms, 75 k-points, 612 bands, 100 eV screening cutoff): 9.2 min on 16 vCPUs (AMD EPYC)"}]}, "without_a_value": [{"methods": ["the dielectric response, on PBE"], "why": "It ran, and gave no value of this that we count. Its report says: This tool's values are printed only as calculated, and are too unsure to count as results. In PBE the least direct gap is only 0.18 eV, which is under the limit that we set for relying on the response to a field."}, {"methods": ["the dielectric response, on PBE+D3", "the dielectric response, on r²SCAN+rVV10", "the dielectric response, on revPBE+D3", "the dielectric response, on r²SCAN", "the dielectric response, on r²SCAN+D3", "the dielectric response, on r²SCAN+D4", "the electrons' response (functional: pbesol)", "the electrons' response (functional: r2scan)"], "why": "It ran, and gave no value of this that we count. Its report says: This tool's values are printed only as calculated, and are too unsure to count as results. The response to a field didn't converge with the k-points."}, {"methods": ["a repeat of the dielectric response, on r²SCAN+rVV10"], "why": "It ran, and gave no value of this that we count. Its report says: The response to a field didn't converge with the k-points."}, {"methods": ["the dielectric response, on HSE06", "the dielectric response, on B3LYP"], "why": "It ran, and gave no value of this that we count. Its report says: This tool's values are printed only as calculated, and are too unsure to count as results. The response to a field didn't converge with the k-points of our usual mesh, and no finer one was run."}, {"methods": ["the dielectric response, on HSE06+D3", "the dielectric response, on PBE0", "the dielectric response, on r²SCANh"], "why": "It ran, and gave no value of this that we count. Its report says: This tool's values are printed only as calculated, and are too unsure to count as results. The response to a field didn't converge with the k-points of our usual mesh, nor with those of a finer one."}, {"methods": ["the dielectric response, on HSEsol"], "why": "It ran, and gave no value of this that we count. Its report says: This tool's values are printed only as calculated, and are too unsure to count as results. The response to a field didn't converge with the k-points of our usual mesh, and a run on a finer one gave no result. "}, {"methods": ["the dielectric response, on r²SCAN0"], "why": "It ran, and gave no value of this that we count. Its report says: This tool's values are printed only as calculated, and are too unsure to count as results. The response to a field didn't converge with the k-points of our usual mesh, and a run on a finer one gave no result. "}, {"methods": ["the dielectric response, on LDA"], "why": "It ran, and gave no value of this that we count. Its report says: This tool's values are printed only as calculated, and are too unsure to count as results. In LDA the least direct gap is only 0.26 eV, which is under the limit that we set for relying on the response to a field."}, {"methods": ["the dielectric response, on PBEsol"], "why": "It ran, and gave no value of this that we count. Its report says: This tool's values are printed only as calculated, and are too unsure to count as results. In PBEsol the least direct gap is only 0.27 eV, which is under the limit that we set for relying on the response to a field."}, {"methods": ["the dielectric response, on RPBE"], "why": "It ran, and gave no value of this that we count. Its report says: This tool's values are printed only as calculated, and are too unsure to count as results. In RPBE the least direct gap is only 0.18 eV, which is under the limit that we set for relying on the response to a field."}, {"methods": ["the dielectric response, on revPBE"], "why": "It ran, and gave no value of this that we count. Its report says: This tool's values are printed only as calculated, and are too unsure to count as results. In revPBE the least direct gap is only 0.18 eV, which is under the limit that we set for relying on the response to a field."}, {"methods": ["the dielectric response, on BLYP"], "why": "Our set-up doesn't run it: A permittivity needs an insulator, and this crystal has no gap, or almost none. That goes by its ground state in BLYP, and not by the real crystal."}, {"methods": ["the electrons' response (functional: hse06)"], "why": "It ran, and gave no value of this that we count. Its report says: This tool's values are printed only as calculated, and are too unsure to count as results. The response to a field didn't converge with the k-points of our usual mesh, and a run on a finer one gave no result. "}]}